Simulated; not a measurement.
{"formula": "TiRh3", "space_group": "Pm-3m", "property": "cell", "units": {"volume": "Å³ per atom", "a": "Å"}, "notes": ["The measured volume is a single paper's, mostly at room temperature, and other papers' can differ from it by 1 or 2%.", "A calculated cell leaves out zero-point and thermal expansion, unless its method names them.", "The starting structure is a measured one from the Crystallography Open Database, with 4 atoms in the primitive cell.", "A method without structure_from relaxed the crystal itself. Its time sums all of its runs on this crystal, with any search of magnetic orders. A method with structure_from starts from that ground state, whose runs its time leaves out, and so does one with relaxed_again_from, which then relaxes the crystal by its own method. Runs on elements and free atoms, which many crystals share, are mostly left out too. Machines differ, so like runs' times can differ severalfold. K-points are counted before symmetry."], "measured": [{"quantity": "volume", "value": 13.96, "conditions": "at an unlisted temperature", "source": "Transactions of the American Institute of Mining, Metallurgical and Petroleum Engineers 215, 976, 1959; COD 1537861"}, {"quantity": "a", "value": 3.822, "conditions": "at an unlisted temperature", "source": "Transactions of the American Institute of Mining, Metallurgical and Petroleum Engineers 215, 976, 1959; COD 1537861"}], "calculated": {"the local density approximation": [{"method": "LDA", "program": "our DFT code", "values": {"volume": 13.4, "a": 3.77}, "minus_measured": {"volume": -0.56, "a": -0.052}, "volume_above_measured_percent": -4.0, "vCPU_hours": 0.078, "longest_run": "Our DFT code, LDA single point (8 atoms, 432 k-points, spin-polarised, light settings): 9 s on 4 vCPUs (Intel Xeon)"}], "GGAs": [{"method": "AM05", "program": "VASP 6.6.1", "values": {"volume": 13.65, "a": 3.794}, "minus_measured": {"volume": -0.31, "a": -0.028}, "volume_above_measured_percent": -2.2}, {"method": "BLYP", "program": "our DFT code", "values": {"volume": 14.92, "a": 3.908}, "minus_measured": {"volume": 0.96, "a": 0.086}, "volume_above_measured_percent": 6.9, "vCPU_hours": 0.15, "longest_run": "Our DFT code, BLYP single point (8 atoms, 432 k-points, spin-polarised, light settings): 18 s on 4 vCPUs (Intel Xeon)"}, {"method": "PBE", "program": "our DFT code", "values": {"volume": 14.25, "a": 3.848}, "minus_measured": {"volume": 0.29, "a": 0.026}, "volume_above_measured_percent": 2.1, "vCPU_hours": 0.14, "longest_run": "Our DFT code, PBE single point (8 atoms, 432 k-points, spin-polarised, light settings): 17 s on 4 vCPUs (Intel Xeon)"}, {"method": "PBEsol", "program": "our DFT code", "values": {"volume": 13.71, "a": 3.8}, "minus_measured": {"volume": -0.25, "a": -0.022}, "volume_above_measured_percent": -1.8, "vCPU_hours": 0.084, "longest_run": "Our DFT code, PBEsol single point (8 atoms, 432 k-points, spin-polarised, light settings): 10 s on 4 vCPUs (Intel Xeon)"}, {"method": "revPBE", "program": "our DFT code", "values": {"volume": 14.45, "a": 3.866}, "minus_measured": {"volume": 0.49, "a": 0.044}, "volume_above_measured_percent": 3.5, "vCPU_hours": 0.15, "longest_run": "Our DFT code, revPBE single point (8 atoms, 432 k-points, spin-polarised, light settings): 17 s on 4 vCPUs (Intel Xeon)"}, {"method": "RPBE", "program": "our DFT code", "values": {"volume": 14.53, "a": 3.873}, "minus_measured": {"volume": 0.57, "a": 0.051}, "volume_above_measured_percent": 4.1, "vCPU_hours": 0.16, "longest_run": "Our DFT code, RPBE single point (8 atoms, 432 k-points, spin-polarised, light settings): 18 s on 4 vCPUs (Intel Xeon)"}], "GGAs with dispersion forces": [{"method": "BEEF-vdW", "program": "VASP 6.6.1", "values": {"volume": 14.44, "a": 3.866}, "minus_measured": {"volume": 0.48, "a": 0.044}, "volume_above_measured_percent": 3.5}, {"method": "optB86b-vdW", "program": "VASP 6.6.1", "values": {"volume": 13.96, "a": 3.822}, "minus_measured": {"volume": 0.0, "a": 0.0}, "volume_above_measured_percent": 0.0}, {"method": "optB88-vdW", "program": "VASP 6.6.1", "values": {"volume": 14.22, "a": 3.846}, "minus_measured": {"volume": 0.26, "a": 0.024}, "volume_above_measured_percent": 1.9}, {"method": "PBE+D3", "program": "our DFT code", "values": {"volume": 13.79, "a": 3.807}, "minus_measured": {"volume": -0.17, "a": -0.015}, "volume_above_measured_percent": -1.2, "vCPU_hours": 0.16, "longest_run": "Our DFT code, PBE+D3 single point (8 atoms, 432 k-points, spin-polarised, light settings): 24 s on 4 vCPUs (Intel Xeon)"}, {"method": "rev-vdW-DF2", "program": "VASP 6.6.1", "values": {"volume": 14.0, "a": 3.825}, "minus_measured": {"volume": 0.04, "a": 0.003}, "volume_above_measured_percent": 0.3}, {"method": "revPBE+D3", "program": "our DFT code", "values": {"volume": 13.57, "a": 3.786}, "minus_measured": {"volume": -0.39, "a": -0.036}, "volume_above_measured_percent": -2.8, "vCPU_hours": 0.088, "longest_run": "Our DFT code, revPBE+D3 single point (8 atoms, 432 k-points, spin-polarised, light settings): 11 s on 4 vCPUs (Intel Xeon)"}, {"method": "rVV10", "program": "VASP 6.6.1", "values": {"volume": 14.59, "a": 3.879}, "minus_measured": {"volume": 0.63, "a": 0.057}, "volume_above_measured_percent": 4.5}, {"method": "vdW-DF-cx", "program": "VASP 6.6.1", "values": {"volume": 13.78, "a": 3.806}, "minus_measured": {"volume": -0.18, "a": -0.016}, "volume_above_measured_percent": -1.2}, {"method": "vdW-DF2", "program": "VASP 6.6.1", "values": {"volume": 15.38, "a": 3.947}, "minus_measured": {"volume": 1.42, "a": 0.125}, "volume_above_measured_percent": 10.2}, {"method": "vdW-DF3-opt2", "program": "VASP 6.6.1", "values": {"volume": 13.95, "a": 3.822}, "minus_measured": {"volume": -0.01, "a": 0.0}, "volume_above_measured_percent": 0.0}], "meta-GGAs": [{"method": "LAK", "program": "VASP 6.6.1", "values": {"volume": 14.59, "a": 3.879}, "minus_measured": {"volume": 0.63, "a": 0.057}, "volume_above_measured_percent": 4.5}, {"method": "MS2", "program": "VASP 6.6.1", "values": {"volume": 13.82, "a": 3.809}, "minus_measured": {"volume": -0.14, "a": -0.013}, "volume_above_measured_percent": -1.0}, {"method": "OFR2", "program": "VASP 6.6.1", "values": {"volume": 13.79, "a": 3.807}, "minus_measured": {"volume": -0.17, "a": -0.015}, "volume_above_measured_percent": -1.2}, {"method": "revTPSS", "program": "VASP 6.6.1", "values": {"volume": 13.78, "a": 3.805}, "minus_measured": {"volume": -0.18, "a": -0.017}, "volume_above_measured_percent": -1.3}, {"method": "r²SCAN", "program": "our DFT code", "values": {"volume": 13.94, "a": 3.821}, "minus_measured": {"volume": -0.02, "a": -0.001}, "volume_above_measured_percent": -0.1, "vCPU_hours": 0.19, "longest_run": "Our DFT code, r²SCAN single point (8 atoms, 432 k-points, spin-polarised, light settings): 23 s on 4 vCPUs (AMD EPYC)"}, {"method": "r²SCAN", "program": "VASP 6.6.1", "values": {"volume": 13.95, "a": 3.821}, "minus_measured": {"volume": -0.01, "a": -0.001}, "volume_above_measured_percent": -0.1}, {"method": "r²SCAN+D3", "program": "our DFT code", "values": {"volume": 13.74, "a": 3.802}, "minus_measured": {"volume": -0.22, "a": -0.02}, "volume_above_measured_percent": -1.5, "vCPU_hours": 0.17, "longest_run": "Our DFT code, r²SCAN+D3 single point (8 atoms, 432 k-points, spin-polarised, light settings): 32 s on 4 vCPUs (Intel Xeon)"}, {"method": "r²SCAN+D4", "program": "our DFT code", "values": {"volume": 13.82, "a": 3.81}, "minus_measured": {"volume": -0.14, "a": -0.012}, "volume_above_measured_percent": -1.0, "vCPU_hours": 0.18, "longest_run": "Our DFT code, r²SCAN+D4 single point (8 atoms, 432 k-points, spin-polarised, light settings): 34 s on 4 vCPUs (Intel Xeon)"}, {"method": "r²SCAN+rVV10", "program": "our DFT code", "values": {"volume": 13.81, "a": 3.809}, "minus_measured": {"volume": -0.15, "a": -0.013}, "volume_above_measured_percent": -1.0, "vCPU_hours": 0.19, "longest_run": "Our DFT code, r²SCAN+rVV10 single point (8 atoms, 432 k-points, spin-polarised, light settings): 26 s on 4 vCPUs (Intel Xeon)"}, {"method": "SCAN", "program": "VASP 6.6.1", "values": {"volume": 13.78, "a": 3.806}, "minus_measured": {"volume": -0.18, "a": -0.016}, "volume_above_measured_percent": -1.3}], "hybrid functionals": [{"method": "B3LYP", "program": "our DFT code", "values": {"volume": 14.33, "a": 3.856}, "minus_measured": {"volume": 0.37, "a": 0.034}, "volume_above_measured_percent": 2.7, "vCPU_hours": 1.1, "longest_run": "Our DFT code, B3LYP single point (4 atoms, 500 k-points, spin-polarised): 72 s on 16 vCPUs (Intel Xeon)"}, {"method": "HSE06", "program": "our DFT code", "values": {"volume": 13.74, "a": 3.802}, "minus_measured": {"volume": -0.22, "a": -0.02}, "volume_above_measured_percent": -1.5, "vCPU_hours": 0.9, "longest_run": "Our DFT code, HSE06 single point (4 atoms, 500 k-points, spin-polarised): 49 s on 16 vCPUs (AMD EPYC)"}, {"method": "HSE06+D3", "program": "our DFT code", "values": {"volume": 13.21, "a": 3.752}, "minus_measured": {"volume": -0.75, "a": -0.07}, "volume_above_measured_percent": -5.4, "vCPU_hours": 1.1, "longest_run": "Our DFT code, HSE06+D3 relaxation (4 atoms, 500 k-points, 5 steps): 92 s on 16 vCPUs (AMD EPYC)"}, {"method": "HSEsol", "program": "our DFT code", "values": {"volume": 13.43, "a": 3.773}, "minus_measured": {"volume": -0.53, "a": -0.049}, "volume_above_measured_percent": -3.8, "vCPU_hours": 0.91, "longest_run": "Our DFT code, HSEsol relaxation (4 atoms, 500 k-points, 5 steps): 58 s on 16 vCPUs (AMD EPYC)"}, {"method": "PBE0", "program": "our DFT code", "values": {"volume": 13.75, "a": 3.803}, "minus_measured": {"volume": -0.21, "a": -0.019}, "volume_above_measured_percent": -1.5, "vCPU_hours": 1.9, "longest_run": "Our DFT code, PBE0 single point (4 atoms, 500 k-points, spin-polarised): 2.1 min on 16 vCPUs (Intel Xeon)"}, {"method": "r²SCAN0", "program": "our DFT code", "values": {"volume": 13.59, "a": 3.788}, "minus_measured": {"volume": -0.37, "a": -0.034}, "volume_above_measured_percent": -2.6, "vCPU_hours": 1.6, "longest_run": "Our DFT code, r²SCAN0 relaxation (4 atoms, 500 k-points, 5 steps): 1.9 min on 16 vCPUs (AMD EPYC)"}, {"method": "r²SCANh", "program": "our DFT code", "values": {"volume": 13.79, "a": 3.807}, "minus_measured": {"volume": -0.17, "a": -0.015}, "volume_above_measured_percent": -1.2, "vCPU_hours": 0.95, "longest_run": "Our DFT code, r²SCANh single point (4 atoms, 500 k-points, spin-polarised): 72 s on 16 vCPUs (AMD EPYC)"}]}}